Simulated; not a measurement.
{"formula": "Fe2B", "space_group": "I4/mcm", "property": "formation and cohesive energy", "units": {"formation energy": "eV per atom", "cohesive energy": "eV per atom"}, "notes": ["A measured enthalpy of formation is usually for about 298 K, and from the elements in their standard states. It includes zero-point motion and the heat that the compound and its elements take up from 0 K, which a calculated formation energy leaves out.", "The measured volume is a single paper's, mostly at room temperature, and other papers' can differ from it by 1 or 2%.", "The starting structure is a measured one from the Crystallography Open Database, with 6 atoms in the primitive cell.", "Each ground state has the lowest of a few collinear magnetic orders, which needn't be the real crystal's.", "A method without structure_from relaxed the crystal itself. Its time sums all of its runs on this crystal, with any search of magnetic orders. A method with structure_from starts from that ground state, whose runs its time leaves out, and so does one with relaxed_again_from, which then relaxes the crystal by its own method. Runs on elements and free atoms, which many crystals share, are mostly left out too. Machines differ, so like runs' times can differ severalfold. K-points are counted before symmetry."], "measured": [{"quantity": "enthalpy of formation", "value": -0.231, "conditions": "at 298 K, taken here to be of the form with space group I4/mcm", "source": "quoted by Bialon et al., arXiv:1104.2136, 2011"}, {"quantity": "cohesive energy", "value": 5.05, "conditions": "as an enthalpy, which we made from the first enthalpy of formation above and the elements' measured enthalpies of atomisation at 298 K", "source": "for the elements, McBride et al., NASA Glenn Coefficients for Calculating Thermodynamic Properties of Individual Species, 2002; Cox et al., CODATA Key Values for Thermodynamics, 1989", "remark": "Vibrations, and the free atoms' spin–orbit coupling, usually put such a value below the cohesive energy that is calculated without them, most of all with light or with heavy elements."}], "calculated": {"learned potentials": [{"method": "MACE-MPA-0 (a learned potential that was trained on PBE), at its own relaxed structure and not DFT's", "program": "UPET 0.3.1; MACE 0.3.16; ASE 3.30", "values": {"formation energy": -0.296}, "minus_measured": {"formation energy": -0.065}, "vCPU_hours": 0.41, "longest_run": "The learned potentials MACE-MPA-0, PET-MAD, PET-OMat and PET-OMATPES, relaxation in each (28 atoms): 47 s on 4 vCPUs (AMD EPYC)", "time_is_shared_with": ["PET-OMATPES", "PET-OMat"]}, {"method": "PET-OMat (a learned potential that was trained on PBE), at its own relaxed structure and not DFT's", "program": "UPET 0.3.1; MACE 0.3.16; ASE 3.30", "values": {"formation energy": -0.307}, "minus_measured": {"formation energy": -0.076}, "vCPU_hours": 0.41, "longest_run": "The learned potentials MACE-MPA-0, PET-MAD, PET-OMat and PET-OMATPES, relaxation in each (28 atoms): 47 s on 4 vCPUs (AMD EPYC)", "time_is_shared_with": ["PET-OMATPES", "MACE-MPA-0"]}, {"method": "PET-OMATPES (a learned potential that was trained on r²SCAN), at its own relaxed structure and not DFT's", "program": "UPET 0.3.1; MACE 0.3.16; ASE 3.30", "notes": ["In our tests against r²SCAN, PET-OMATPES's formation energies were typically 0.1 eV too high for each Fe (with a scatter of 0.15)."], "values": {"formation energy": -0.237}, "minus_measured": {"formation energy": -0.006}, "vCPU_hours": 0.41, "longest_run": "The learned potentials MACE-MPA-0, PET-MAD, PET-OMat and PET-OMATPES, relaxation in each (28 atoms): 47 s on 4 vCPUs (AMD EPYC)", "time_is_shared_with": ["PET-OMat", "MACE-MPA-0"]}], "the local density approximation": [{"method": "LDA", "program": "our DFT code", "notes": ["Its PAW files were made for PBE, and in tests two programs' LDA formation energies typically differed by 0.01 eV per atom, and by 0.02 in oxides."], "values": {"formation energy": -0.315}, "minus_measured": {"formation energy": -0.084}, "volume_above_measured_percent": -10.9, "magnetic_order": "ferromagnetic", "vCPU_hours": 1.2, "longest_run": "Our DFT code, LDA single point (6 atoms, 9×9×9 k-mesh, spin-polarised, light settings): 49 s on 4 vCPUs (AMD EPYC)"}], "GGAs": [{"method": "AM05", "program": "VASP 6.6.1", "values": {"formation energy": -0.375}, "minus_measured": {"formation energy": -0.144}, "volume_above_measured_percent": -7.5, "magnetic_order": "ferromagnetic", "notes_on_the_results": {"notes": ["Its formation energy is from hcp Fe (space group P6_3/mmc, antiferromagnetic in AM05, unlike the real metal; AM05 puts this form 46 meV per atom lower than bcc Fe) and α-rhombohedral B (space group R-3m)."]}}, {"method": "BLYP", "program": "our DFT code", "values": {"formation energy": -0.186}, "minus_measured": {"formation energy": 0.045}, "volume_above_measured_percent": 1.4, "magnetic_order": "ferromagnetic", "vCPU_hours": 0.35, "longest_run": "Our DFT code, BLYP single point (12 atoms, 288 k-points, spin-polarised, light settings): 1.9 min on 4 vCPUs (AMD EPYC)"}, {"method": "PBE", "program": "VASP 6.6.1", "values": {"formation energy": -0.311}, "minus_measured": {"formation energy": -0.08}, "volume_above_measured_percent": -2.6, "magnetic_order": "ferromagnetic"}, {"method": "PBE", "program": "our DFT code", "values": {"formation energy": -0.313}, "minus_measured": {"formation energy": -0.082}, "volume_above_measured_percent": -2.8, "magnetic_order": "ferromagnetic", "vCPU_hours": 0.42, "longest_run": "Our DFT code, PBE single point (6 atoms, 9×9×9 k-mesh, spin-polarised, light settings): 29 s on 4 vCPUs (Intel Xeon)"}, {"method": "PBEsol", "program": "our DFT code", "values": {"formation energy": -0.357}, "minus_measured": {"formation energy": -0.126}, "volume_above_measured_percent": -6.9, "magnetic_order": "ferromagnetic", "vCPU_hours": 0.69, "longest_run": "Our DFT code, PBEsol single point (6 atoms, 9×9×9 k-mesh, spin-polarised, light settings): 56 s on 16 vCPUs (AMD EPYC)", "notes_on_the_results": {"notes": ["Its formation energy is from hcp Fe (space group P6_3/mmc, antiferromagnetic in PBEsol, unlike the real metal; PBEsol puts this form 37 meV per atom lower than bcc Fe) and α-rhombohedral B (space group R-3m)."]}}, {"method": "PBEsol", "program": "VASP 6.6.1", "values": {"formation energy": -0.354}, "minus_measured": {"formation energy": -0.123}, "volume_above_measured_percent": -6.8, "magnetic_order": "ferromagnetic", "notes_on_the_results": {"notes": ["Its formation energy is from hcp Fe (space group P6_3/mmc, antiferromagnetic in PBEsol, unlike the real metal; PBEsol puts this form 36 meV per atom lower than bcc Fe) and α-rhombohedral B (space group R-3m)."]}}, {"method": "revPBE", "program": "our DFT code", "values": {"formation energy": -0.297}, "minus_measured": {"formation energy": -0.066}, "volume_above_measured_percent": -0.7, "magnetic_order": "ferromagnetic", "vCPU_hours": 0.43, "longest_run": "Our DFT code, revPBE single point (12 atoms, 288 k-points, spin-polarised, light settings): 2.4 min on 4 vCPUs (Intel Xeon)"}, {"method": "RPBE", "program": "our DFT code", "values": {"formation energy": -0.29}, "minus_measured": {"formation energy": -0.059}, "volume_above_measured_percent": 0.1, "magnetic_order": "ferromagnetic", "vCPU_hours": 0.27, "longest_run": "Our DFT code, RPBE single point with band energies (6 atoms, 12×12×12 k-mesh, bands at 349 k-points, spin-polarised): 13 s on 4 vCPUs (AMD EPYC)"}], "GGAs with dispersion forces": [{"method": "BEEF-vdW", "program": "VASP 6.6.1", "values": {"formation energy": -0.278}, "minus_measured": {"formation energy": -0.047}, "volume_above_measured_percent": -0.8, "magnetic_order": "ferromagnetic"}, {"method": "optB88-vdW", "program": "VASP 6.6.1", "values": {"formation energy": -0.27}, "minus_measured": {"formation energy": -0.039}, "volume_above_measured_percent": -2.8, "magnetic_order": "ferromagnetic"}, {"method": "PBE+D3", "program": "our DFT code", "values": {"formation energy": -0.35}, "minus_measured": {"formation energy": -0.119}, "volume_above_measured_percent": -5.5, "magnetic_order": "ferromagnetic", "vCPU_hours": 0.68, "longest_run": "Our DFT code, PBE+D3 single point (6 atoms, 9×9×9 k-mesh, spin-polarised, light settings): 65 s on 4 vCPUs (Intel Xeon)"}, {"method": "rev-vdW-DF2", "program": "VASP 6.6.1", "values": {"formation energy": -0.318}, "minus_measured": {"formation energy": -0.087}, "volume_above_measured_percent": -4.4, "magnetic_order": "ferromagnetic"}, {"method": "revPBE+D3", "program": "our DFT code", "values": {"formation energy": -0.369}, "minus_measured": {"formation energy": -0.138}, "volume_above_measured_percent": -6.1, "magnetic_order": "ferromagnetic", "vCPU_hours": 0.53, "longest_run": "Our DFT code, revPBE+D3 single point (6 atoms, 9×9×9 k-mesh, spin-polarised, light settings): 47 s on 4 vCPUs (AMD EPYC)"}, {"method": "rVV10", "program": "VASP 6.6.1", "values": {"formation energy": -0.262}, "minus_measured": {"formation energy": -0.031}, "volume_above_measured_percent": -2.2, "magnetic_order": "ferromagnetic"}, {"method": "vdW-DF-cx", "program": "VASP 6.6.1", "values": {"formation energy": -0.353}, "minus_measured": {"formation energy": -0.122}, "volume_above_measured_percent": -5.4, "magnetic_order": "ferromagnetic"}, {"method": "vdW-DF2", "program": "VASP 6.6.1", "values": {"formation energy": -0.138}, "minus_measured": {"formation energy": 0.093}, "volume_above_measured_percent": 3.0, "magnetic_order": "ferromagnetic"}, {"method": "vdW-DF3-opt2", "program": "VASP 6.6.1", "values": {"formation energy": -0.322}, "minus_measured": {"formation energy": -0.091}, "volume_above_measured_percent": -4.8, "magnetic_order": "ferromagnetic"}, {"method": "BEEF-vdW, with its ensemble's spread", "program": "VASP 6.6.1", "relaxed_again_from": "r²SCAN", "magnetic_order_of_its_ground_state": "ferromagnetic", "uncertainty_of_the_calculation": {"formation energy": 0.09}, "values": {"formation energy": -0.278}, "minus_measured": {"formation energy": -0.047}}], "meta-GGAs": [{"method": "LAK", "program": "VASP 6.6.1", "values": {"formation energy": -0.123}, "minus_measured": {"formation energy": 0.108}, "volume_above_measured_percent": 4.2, "magnetic_order": "ferromagnetic"}, {"method": "MS2", "program": "VASP 6.6.1", "notes": ["In our tests on magnetic metals, MS2's runs in VASP on one structure settled in states up to 0.17 eV per atom apart."], "values": {"formation energy": -0.211}, "minus_measured": {"formation energy": 0.02}, "volume_above_measured_percent": -3.1, "magnetic_order": "ferromagnetic"}, {"method": "revTPSS", "program": "VASP 6.6.1", "notes": ["In our tests this functional took one or more elements, which it isn't run on, to energies that seem too low by over 0.1 eV per atom. A compound could do the same."], "values": {"formation energy": -0.357}, "minus_measured": {"formation energy": -0.126}, "volume_above_measured_percent": -5.3, "magnetic_order": "ferromagnetic"}, {"method": "r²SCAN", "program": "our DFT code", "values": {"formation energy": -0.243, "cohesive energy": 5.42}, "minus_measured": {"formation energy": -0.012, "cohesive energy": 0.37}, "volume_above_measured_percent": -1.0, "magnetic_order": "ferromagnetic", "vCPU_hours": 0.48, "H100_GPU_hours": 0.00097, "longest_run": "Our DFT code, r²SCAN single point (6 atoms, 12×12×12 k-mesh, spin-polarised): 33 s on 4 vCPUs (Intel Xeon)"}, {"method": "r²SCAN", "program": "VASP 6.6.1", "values": {"formation energy": -0.248, "cohesive energy": 5.41}, "minus_measured": {"formation energy": -0.017, "cohesive energy": 0.36}, "volume_above_measured_percent": -1.1, "magnetic_order": "ferromagnetic"}, {"method": "r²SCAN", "program": "ABINIT 10.8.3", "values": {"formation energy": -0.249}, "minus_measured": {"formation energy": -0.018}, "volume_above_measured_percent": -0.9, "magnetic_order": "ferromagnetic"}, {"method": "r²SCAN+D3", "program": "our DFT code", "values": {"formation energy": -0.261}, "minus_measured": {"formation energy": -0.03}, "volume_above_measured_percent": -2.2, "magnetic_order": "ferromagnetic", "vCPU_hours": 0.38, "longest_run": "Our DFT code, r²SCAN+D3 single point (6 atoms, 12×12×12 k-mesh, spin-polarised): 11 s on 4 vCPUs (AMD EPYC)"}, {"method": "r²SCAN+D4", "program": "our DFT code", "values": {"formation energy": -0.27}, "minus_measured": {"formation energy": -0.039}, "volume_above_measured_percent": -2.0, "magnetic_order": "ferromagnetic", "vCPU_hours": 0.39, "longest_run": "Our DFT code, r²SCAN+D4 single point (6 atoms, 12×12×12 k-mesh, spin-polarised): 16 s on 4 vCPUs (Intel Xeon)"}, {"method": "r²SCAN+rVV10", "program": "our DFT code", "values": {"formation energy": -0.257, "cohesive energy": 5.64}, "minus_measured": {"formation energy": -0.026, "cohesive energy": 0.59}, "volume_above_measured_percent": -1.8, "magnetic_order": "ferromagnetic", "vCPU_hours": 0.43, "longest_run": "Our DFT code, r²SCAN+rVV10 single point (24 atoms, 192 k-points, spin-polarised, light settings): 15 s on 16 vCPUs (AMD EPYC)"}], "hybrid functionals": [{"method": "B3LYP", "program": "our DFT code", "values": {"formation energy": -0.085}, "minus_measured": {"formation energy": 0.146}, "volume_above_measured_percent": 3.9, "magnetic_order": "ferromagnetic", "vCPU_hours": 11, "H100_GPU_hours": 0.00097, "longest_run": "Our DFT code, B3LYP relaxation (12 atoms, 108 k-points, spin-polarised, 6 steps): 14 min on 16 vCPUs (AMD EPYC)"}, {"method": "HSE06", "program": "our DFT code", "values": {"formation energy": -0.153}, "minus_measured": {"formation energy": 0.078}, "volume_above_measured_percent": 3.4, "magnetic_order": "ferromagnetic", "vCPU_hours": 5.7, "H100_GPU_hours": 0.00097, "longest_run": "Our DFT code, HSE06 relaxation (12 atoms, 108 k-points, spin-polarised, 6 steps): 7.3 min on 16 vCPUs (AMD EPYC)"}, {"method": "HSE06+D3", "program": "our DFT code", "values": {"formation energy": -0.196}, "minus_measured": {"formation energy": 0.035}, "volume_above_measured_percent": -1.5, "magnetic_order": "ferromagnetic", "vCPU_hours": 4.4, "longest_run": "Our DFT code, HSE06+D3 relaxation (12 atoms, 108 k-points, spin-polarised, 6 steps): 5.0 min on 16 vCPUs (AMD EPYC)"}, {"method": "HSEsol", "program": "our DFT code", "values": {"formation energy": -0.197}, "minus_measured": {"formation energy": 0.034}, "volume_above_measured_percent": -0.9, "magnetic_order": "ferromagnetic", "vCPU_hours": 3.9, "H100_GPU_hours": 0.00097, "longest_run": "Our DFT code, HSEsol relaxation (12 atoms, 108 k-points, spin-polarised, 5 steps): 5.2 min on 16 vCPUs (AMD EPYC)"}, {"method": "PBE0", "program": "our DFT code", "values": {"formation energy": -0.158}, "minus_measured": {"formation energy": 0.073}, "volume_above_measured_percent": 1.3, "magnetic_order": "ferromagnetic", "vCPU_hours": 9.9, "H100_GPU_hours": 0.00097, "longest_run": "Our DFT code, PBE0 relaxation (12 atoms, 108 k-points, spin-polarised, 6 steps): 13 min on 16 vCPUs (AMD EPYC)"}, {"method": "r²SCAN0", "program": "our DFT code", "values": {"formation energy": -0.144}, "minus_measured": {"formation energy": 0.087}, "volume_above_measured_percent": 4.7, "magnetic_order": "ferromagnetic", "vCPU_hours": 12, "H100_GPU_hours": 0.00097, "longest_run": "Our DFT code, r²SCAN0 relaxation (12 atoms, 108 k-points, spin-polarised, 6 steps): 16 min on 16 vCPUs (AMD EPYC)"}, {"method": "r²SCANh", "program": "our DFT code", "values": {"formation energy": -0.183}, "minus_measured": {"formation energy": 0.048}, "volume_above_measured_percent": 0.1, "magnetic_order": "ferromagnetic", "vCPU_hours": 5.9, "H100_GPU_hours": 0.00097, "longest_run": "Our DFT code, r²SCANh relaxation (12 atoms, 108 k-points, spin-polarised, 5 steps): 6.7 min on 16 vCPUs (Intel Xeon)"}], "the RPA": [{"method": "RPA", "program": "VASP 6.6.1", "structure_from": "r²SCAN", "magnetic_order_of_its_ground_state": "ferromagnetic", "uncertainty_of_the_calculation": {"formation energy": 0.06, "cohesive energy": 0.41}, "notes": ["In our two tests on magnetic alloys the RPA was no surer than r²SCAN: both came within 0.02 eV per atom of CoPt's measured formation enthalpy, and bound FePt about 0.1 too strongly.", "The RPA's orbitals, r²SCAN's and not PBEsol's, were chosen here partly because they matched measured energies and volumes slightly better, in tests that may have included this crystal."], "values": {"formation energy": -0.24, "cohesive energy": 4.92}, "minus_measured": {"formation energy": -0.01, "cohesive energy": -0.13}}]}, "without_a_value": [{"methods": ["optB86b-vdW in VASP"], "why": "It ran, and gave no value of this that we count. Its report says: Elemental Fe couldn't be calculated in optB86b-vdW, so there is no formation energy."}, {"methods": ["PBE+U in our DFT code"], "why": "Our set-up doesn't run it: PBE+U's Hubbard U and elements' energies were fitted to oxides, and don't hold in an alloy."}, {"methods": ["SCAN in VASP"], "why": "Our set-up doesn't run it."}, {"methods": ["r²SCAN-L in VASP"], "why": "It gave no result. The electrons settled in another state when the bands were calculated."}, {"methods": ["OFR2 in VASP"], "why": "Our set-up doesn't run it."}, {"methods": ["AFQMC on cohesion, on r²SCAN in our DFT code"], "why": "Our set-up doesn't run it: As it's set up here, AFQMC walks closed shells at one k-point, so it takes only an insulator without moments, and this crystal isn't one."}, {"methods": ["diffusion Monte Carlo on cohesion, on r²SCAN in our DFT code"], "why": "Our set-up doesn't run it: As it's set up here, diffusion Monte Carlo takes only an insulator without moments, and this crystal isn't one."}]}